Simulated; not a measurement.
{"formula": "KIn(TeO3)2", "space_group": "Pnma", "property": "cell", "units": {"volume": "Å³ per atom", "a": "Å", "b": "Å", "c": "Å"}, "notes": ["The measured volume is a single paper's, mostly at room temperature, and other papers' can differ from it by 1 or 2%.", "A calculated cell leaves out zero-point and thermal expansion, unless its method names them.", "The starting structure is a measured one from the Crystallography Open Database, with 40 atoms in the primitive cell.", "A method without structure_from relaxed the crystal itself. Its time sums all of its runs on this crystal, with any search of magnetic orders. A method with structure_from starts from that ground state, whose runs its time leaves out, and so does one with relaxed_again_from, which then relaxes the crystal by its own method. Runs on elements and free atoms, which many crystals share, are mostly left out too. Machines differ, so like runs' times can differ severalfold. K-points are counted before symmetry."], "measured": [{"quantity": "volume", "value": 16.01, "conditions": "at 298 K", "source": "Bae et al., Inorganic Chemistry, 2014; COD 4341255"}, {"quantity": "a", "value": 13.304, "conditions": "at 298 K", "source": "Bae et al., Inorganic Chemistry, 2014; COD 4341255"}, {"quantity": "b", "value": 5.834, "conditions": "at 298 K", "source": "Bae et al., Inorganic Chemistry, 2014; COD 4341255"}, {"quantity": "c", "value": 8.251, "conditions": "at 298 K", "source": "Bae et al., Inorganic Chemistry, 2014; COD 4341255"}], "calculated": {"the local density approximation": [{"method": "LDA", "program": "our DFT code", "values": {"volume": 14.69, "a": 12.84, "b": 5.841, "c": 7.834}, "minus_measured": {"volume": -1.32, "a": -0.464, "b": 0.007, "c": -0.417}, "volume_above_measured_percent": -8.3, "vCPU_hours": 1.1, "longest_run": "Our DFT code, LDA relaxation (40 atoms, 16 k-points, 9 steps): 2.4 min on 16 vCPUs (Intel Xeon)"}], "GGAs": [{"method": "AM05", "program": "VASP 6.6.1", "values": {"volume": 16.75, "a": 13.361, "b": 5.853, "c": 8.569}, "minus_measured": {"volume": 0.74, "a": 0.057, "b": 0.019, "c": 0.318}, "volume_above_measured_percent": 4.6}, {"method": "BLYP", "program": "our DFT code", "values": {"volume": 18.5, "a": 13.881, "b": 5.967, "c": 8.933}, "minus_measured": {"volume": 2.49, "a": 0.577, "b": 0.133, "c": 0.682}, "volume_above_measured_percent": 15.5, "vCPU_hours": 0.53, "longest_run": "Our DFT code, BLYP single point (40 atoms, 60 k-points): 50 s on 16 vCPUs (AMD EPYC)"}, {"method": "PBE", "program": "VASP 6.6.1", "values": {"volume": 17.42, "a": 13.578, "b": 5.905, "c": 8.692}, "minus_measured": {"volume": 1.41, "a": 0.274, "b": 0.071, "c": 0.441}, "volume_above_measured_percent": 8.8}, {"method": "PBE", "program": "our DFT code", "values": {"volume": 17.47, "a": 13.576, "b": 5.908, "c": 8.713}, "minus_measured": {"volume": 1.46, "a": 0.272, "b": 0.074, "c": 0.462}, "volume_above_measured_percent": 9.1, "vCPU_hours": 0.32, "longest_run": "Our DFT code, PBE single point (40 atoms, 18 k-points, spin-polarised): 47 s on 4 vCPUs (AMD EPYC)"}, {"method": "PBEsol", "program": "our DFT code", "values": {"volume": 15.93, "a": 13.193, "b": 5.863, "c": 8.24}, "minus_measured": {"volume": -0.08, "a": -0.111, "b": 0.029, "c": -0.011}, "volume_above_measured_percent": -0.5, "vCPU_hours": 0.26, "longest_run": "Our DFT code, PBEsol single point (40 atoms, 18 k-points, spin-polarised): 45 s on 4 vCPUs (AMD EPYC)"}, {"method": "PBEsol", "program": "VASP 6.6.1", "values": {"volume": 15.87, "a": 13.198, "b": 5.864, "c": 8.204}, "minus_measured": {"volume": -0.14, "a": -0.106, "b": 0.03, "c": -0.047}, "volume_above_measured_percent": -0.9}, {"method": "revPBE", "program": "our DFT code", "values": {"volume": 18.58, "a": 13.934, "b": 5.946, "c": 8.973}, "minus_measured": {"volume": 2.57, "a": 0.63, "b": 0.112, "c": 0.722}, "volume_above_measured_percent": 16.1, "vCPU_hours": 0.37, "longest_run": "Our DFT code, revPBE single point (40 atoms, 18 k-points, spin-polarised): 46 s on 4 vCPUs (AMD EPYC)"}, {"method": "RPBE", "program": "our DFT code", "values": {"volume": 18.9, "a": 14.056, "b": 5.961, "c": 9.021}, "minus_measured": {"volume": 2.89, "a": 0.752, "b": 0.127, "c": 0.77}, "volume_above_measured_percent": 18.0, "vCPU_hours": 0.38, "longest_run": "Our DFT code, RPBE single point (40 atoms, 18 k-points, spin-polarised): 49 s on 4 vCPUs (AMD EPYC)"}], "GGAs with dispersion forces": [{"method": "BEEF-vdW", "program": "VASP 6.6.1", "values": {"volume": 17.64, "a": 13.682, "b": 5.934, "c": 8.691}, "minus_measured": {"volume": 1.63, "a": 0.378, "b": 0.1, "c": 0.44}, "volume_above_measured_percent": 10.2}, {"method": "optB86b-vdW", "program": "VASP 6.6.1", "values": {"volume": 15.89, "a": 13.223, "b": 5.905, "c": 8.142}, "minus_measured": {"volume": -0.12, "a": -0.081, "b": 0.071, "c": -0.109}, "volume_above_measured_percent": -0.7}, {"method": "optB88-vdW", "program": "VASP 6.6.1", "values": {"volume": 16.15, "a": 13.298, "b": 5.917, "c": 8.207}, "minus_measured": {"volume": 0.14, "a": -0.006, "b": 0.083, "c": -0.044}, "volume_above_measured_percent": 0.8}, {"method": "PBE+D3", "program": "our DFT code", "values": {"volume": 16.2, "a": 13.279, "b": 5.904, "c": 8.264}, "minus_measured": {"volume": 0.19, "a": -0.025, "b": 0.07, "c": 0.013}, "volume_above_measured_percent": 1.2, "vCPU_hours": 0.25, "longest_run": "Our DFT code, PBE+D3 single point (40 atoms, 18 k-points, spin-polarised): 44 s on 4 vCPUs (AMD EPYC)"}, {"method": "rev-vdW-DF2", "program": "VASP 6.6.1", "values": {"volume": 16.03, "a": 13.258, "b": 5.906, "c": 8.192}, "minus_measured": {"volume": 0.02, "a": -0.046, "b": 0.072, "c": -0.059}, "volume_above_measured_percent": 0.2}, {"method": "revPBE+D3", "program": "our DFT code", "values": {"volume": 16.17, "a": 13.262, "b": 5.92, "c": 8.239}, "minus_measured": {"volume": 0.16, "a": -0.042, "b": 0.086, "c": -0.012}, "volume_above_measured_percent": 1.0, "vCPU_hours": 0.29, "longest_run": "Our DFT code, revPBE+D3 single point (40 atoms, 18 k-points, spin-polarised): 46 s on 4 vCPUs (AMD EPYC)"}, {"method": "rVV10", "program": "VASP 6.6.1", "values": {"volume": 16.43, "a": 13.367, "b": 5.945, "c": 8.272}, "minus_measured": {"volume": 0.42, "a": 0.063, "b": 0.111, "c": 0.021}, "volume_above_measured_percent": 2.7}, {"method": "vdW-DF-cx", "program": "VASP 6.6.1", "values": {"volume": 15.69, "a": 13.153, "b": 5.894, "c": 8.095}, "minus_measured": {"volume": -0.32, "a": -0.151, "b": 0.06, "c": -0.156}, "volume_above_measured_percent": -2.0}, {"method": "vdW-DF2", "program": "VASP 6.6.1", "values": {"volume": 17.74, "a": 13.71, "b": 6.004, "c": 8.619}, "minus_measured": {"volume": 1.73, "a": 0.406, "b": 0.17, "c": 0.368}, "volume_above_measured_percent": 10.8}, {"method": "vdW-DF3-opt2", "program": "VASP 6.6.1", "values": {"volume": 15.8, "a": 13.196, "b": 5.9, "c": 8.118}, "minus_measured": {"volume": -0.21, "a": -0.108, "b": 0.066, "c": -0.133}, "volume_above_measured_percent": -1.3}], "meta-GGAs": [{"method": "LAK", "program": "VASP 6.6.1", "values": {"volume": 16.76, "a": 13.568, "b": 5.877, "c": 8.406}, "minus_measured": {"volume": 0.75, "a": 0.264, "b": 0.043, "c": 0.155}, "volume_above_measured_percent": 4.7}, {"method": "MS2", "program": "VASP 6.6.1", "values": {"volume": 16.21, "a": 13.345, "b": 5.847, "c": 8.309}, "minus_measured": {"volume": 0.2, "a": 0.041, "b": 0.013, "c": 0.058}, "volume_above_measured_percent": 1.2}, {"method": "revTPSS", "program": "VASP 6.6.1", "values": {"volume": 16.25, "a": 13.301, "b": 5.884, "c": 8.305}, "minus_measured": {"volume": 0.24, "a": -0.003, "b": 0.05, "c": 0.054}, "volume_above_measured_percent": 1.5}, {"method": "r²SCAN", "program": "our DFT code", "values": {"volume": 16.28, "a": 13.387, "b": 5.852, "c": 8.313}, "minus_measured": {"volume": 0.27, "a": 0.083, "b": 0.018, "c": 0.062}, "volume_above_measured_percent": 1.7, "vCPU_hours": 0.33, "longest_run": "Our DFT code, r²SCAN single point with band energies (40 atoms, 18 k-points, bands at 80 k-points): 24 s on 16 vCPUs (AMD EPYC)"}, {"method": "r²SCAN", "program": "VASP 6.6.1", "values": {"volume": 16.29, "a": 13.392, "b": 5.844, "c": 8.327}, "minus_measured": {"volume": 0.28, "a": 0.088, "b": 0.01, "c": 0.076}, "volume_above_measured_percent": 1.8}, {"method": "r²SCAN+D3", "program": "our DFT code", "values": {"volume": 15.77, "a": 13.237, "b": 5.849, "c": 8.146}, "minus_measured": {"volume": -0.24, "a": -0.067, "b": 0.015, "c": -0.105}, "volume_above_measured_percent": -1.5, "vCPU_hours": 0.37, "longest_run": "Our DFT code, r²SCAN+D3 relaxation (40 atoms, 18 k-points, 8 steps): 22 s on 16 vCPUs (Intel Xeon)"}, {"method": "r²SCAN+D4", "program": "our DFT code", "values": {"volume": 15.88, "a": 13.271, "b": 5.849, "c": 8.185}, "minus_measured": {"volume": -0.13, "a": -0.033, "b": 0.015, "c": -0.066}, "volume_above_measured_percent": -0.8, "vCPU_hours": 0.28, "longest_run": "Our DFT code, r²SCAN+D4 single point with band energies (40 atoms, 16 k-points, bands at 4 k-points): 23 s on 4 vCPUs (AMD EPYC)"}, {"method": "r²SCAN+rVV10", "program": "our DFT code", "values": {"volume": 15.63, "a": 13.198, "b": 5.853, "c": 8.091}, "minus_measured": {"volume": -0.38, "a": -0.106, "b": 0.019, "c": -0.16}, "volume_above_measured_percent": -2.4, "vCPU_hours": 0.41, "longest_run": "Our DFT code, r²SCAN+rVV10 single point with band energies (40 atoms, 16 k-points, bands at 58 k-points): 24 s on 16 vCPUs (AMD EPYC)"}, {"method": "SCAN", "program": "VASP 6.6.1", "values": {"volume": 16.06, "a": 13.302, "b": 5.848, "c": 8.257}, "minus_measured": {"volume": 0.05, "a": -0.002, "b": 0.014, "c": 0.006}, "volume_above_measured_percent": 0.3}], "hybrid functionals": [{"method": "B3LYP", "program": "our DFT code", "values": {"volume": 17.63, "a": 13.737, "b": 5.887, "c": 8.723}, "minus_measured": {"volume": 1.62, "a": 0.433, "b": 0.053, "c": 0.472}, "volume_above_measured_percent": 10.1, "vCPU_hours": 1.1, "longest_run": "Our DFT code, B3LYP relaxation (40 atoms, 6 k-points, 8 steps): 2.3 min on 16 vCPUs (AMD EPYC)"}, {"method": "HSE06", "program": "our DFT code", "values": {"volume": 16.8, "a": 13.492, "b": 5.837, "c": 8.535}, "minus_measured": {"volume": 0.79, "a": 0.188, "b": 0.003, "c": 0.284}, "volume_above_measured_percent": 5.0, "vCPU_hours": 1.4, "longest_run": "Our DFT code, HSE06 relaxation (40 atoms, 6 k-points, 7 steps): 1.9 min on 16 vCPUs (AMD EPYC)"}, {"method": "HSE06", "program": "VASP 6.6.1", "values": {"volume": 16.69, "a": 13.496, "b": 5.833, "c": 8.48}, "minus_measured": {"volume": 0.68, "a": 0.192, "b": -0.001, "c": 0.229}, "volume_above_measured_percent": 4.2}, {"method": "HSE06+D3", "program": "our DFT code", "values": {"volume": 15.41, "a": 13.105, "b": 5.83, "c": 8.069}, "minus_measured": {"volume": -0.6, "a": -0.199, "b": -0.004, "c": -0.182}, "volume_above_measured_percent": -3.7, "vCPU_hours": 1.7, "longest_run": "Our DFT code, r²SCAN+rVV10 single point (40 atoms, 105 k-points): 2.5 min on 16 vCPUs (Intel Xeon)"}, {"method": "HSEsol", "program": "our DFT code", "values": {"volume": 15.74, "a": 13.193, "b": 5.809, "c": 8.217}, "minus_measured": {"volume": -0.27, "a": -0.111, "b": -0.025, "c": -0.034}, "volume_above_measured_percent": -1.7, "vCPU_hours": 5.3, "longest_run": "Our DFT code, HSEsol relaxation (40 atoms, 6 k-points, 7 steps): 12 min on 16 vCPUs (Intel Xeon)"}, {"method": "PBE0", "program": "our DFT code", "values": {"volume": 16.74, "a": 13.477, "b": 5.837, "c": 8.514}, "minus_measured": {"volume": 0.73, "a": 0.173, "b": 0.003, "c": 0.263}, "volume_above_measured_percent": 4.6, "vCPU_hours": 1.4, "longest_run": "Our DFT code, PBE0 relaxation (40 atoms, 6 k-points, 7 steps): 97 s on 16 vCPUs (AMD EPYC)"}, {"method": "r²SCAN0", "program": "our DFT code", "values": {"volume": 16.04, "a": 13.352, "b": 5.813, "c": 8.269}, "minus_measured": {"volume": 0.03, "a": 0.048, "b": -0.021, "c": 0.018}, "volume_above_measured_percent": 0.2, "vCPU_hours": 1.5, "longest_run": "Our DFT code, r²SCAN0 relaxation (40 atoms, 6 k-points, 7 steps): 2.2 min on 16 vCPUs (AMD EPYC)"}, {"method": "r²SCANh", "program": "our DFT code", "values": {"volume": 16.18, "a": 13.368, "b": 5.836, "c": 8.298}, "minus_measured": {"volume": 0.17, "a": 0.064, "b": 0.002, "c": 0.047}, "volume_above_measured_percent": 1.1, "vCPU_hours": 0.78, "longest_run": "Our DFT code, r²SCANh relaxation (40 atoms, 6 k-points, 6 steps): 51 s on 16 vCPUs (AMD EPYC)"}]}, "without_a_value": [{"methods": ["r²SCAN in ABINIT"]}, {"methods": ["r²SCAN-L in VASP"], "why": "Our set-up doesn't run it."}, {"methods": ["OFR2 in VASP"], "why": "Our set-up doesn't run it."}]}